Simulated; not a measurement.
{"formula": "LaCuO2", "space_group": "R-3m", "property": "cell", "units": {"volume": "Å³ per atom", "a": "Å", "c": "Å"}, "notes": ["The measured volume is a single paper's, mostly at room temperature, and other papers' can differ from it by 1 or 2%.", "A calculated cell leaves out zero-point and thermal expansion, unless its method names them.", "The starting structure is a measured one from the Crystallography Open Database, with 4 atoms in the primitive cell.", "A method without structure_from relaxed the crystal itself. Its time sums all of its runs on this crystal, with any search of magnetic orders. A method with structure_from starts from that ground state, whose runs its time leaves out, and so does one with relaxed_again_from, which then relaxes the crystal by its own method. Runs on elements and free atoms, which many crystals share, are mostly left out too. Machines differ, so like runs' times can differ severalfold. K-points are counted before symmetry."], "measured": [{"quantity": "volume", "value": 18.1, "conditions": "at an unlisted temperature", "source": "Haas and Kordes, Zeitschrift für Kristallographie 129, 259, 1969; COD 9008169"}, {"quantity": "a", "value": 3.83, "conditions": "at an unlisted temperature", "source": "Haas and Kordes, Zeitschrift für Kristallographie 129, 259, 1969; COD 9008169"}, {"quantity": "c", "value": 17.1, "conditions": "at an unlisted temperature", "source": "Haas and Kordes, Zeitschrift für Kristallographie 129, 259, 1969; COD 9008169"}], "calculated": {"the local density approximation": [{"method": "LDA", "program": "our DFT code", "values": {"volume": 17.22, "a": 3.797, "c": 16.549}, "minus_measured": {"volume": -0.88, "a": -0.033, "c": -0.551}, "volume_above_measured_percent": -4.9, "vCPU_hours": 0.021, "longest_run": "Our DFT code, LDA single point (4 atoms, 196 k-points, spin-polarised): 4 s on 4 vCPUs (AMD EPYC)"}], "GGAs": [{"method": "AM05", "program": "VASP 6.6.1", "values": {"volume": 17.78, "a": 3.827, "c": 16.825}, "minus_measured": {"volume": -0.32, "a": -0.003, "c": -0.275}, "volume_above_measured_percent": -1.8}, {"method": "BLYP", "program": "our DFT code", "values": {"volume": 19.04, "a": 3.911, "c": 17.251}, "minus_measured": {"volume": 0.94, "a": 0.081, "c": 0.151}, "volume_above_measured_percent": 5.2, "vCPU_hours": 0.023, "longest_run": "Our DFT code, BLYP single point (4 atoms, 196 k-points, spin-polarised): 5 s on 4 vCPUs (AMD EPYC)"}, {"method": "PBE", "program": "our DFT code", "values": {"volume": 18.37, "a": 3.866, "c": 17.031}, "minus_measured": {"volume": 0.27, "a": 0.036, "c": -0.069}, "volume_above_measured_percent": 1.5, "vCPU_hours": 0.022, "longest_run": "Our DFT code, PBE relaxation (4 atoms, 196 k-points, 5 steps): 5 s on 4 vCPUs (AMD EPYC)"}, {"method": "PBEsol", "program": "our DFT code", "values": {"volume": 17.68, "a": 3.824, "c": 16.756}, "minus_measured": {"volume": -0.42, "a": -0.006, "c": -0.344}, "volume_above_measured_percent": -2.3, "vCPU_hours": 0.021, "longest_run": "Our DFT code, PBEsol single point (4 atoms, 196 k-points, spin-polarised): 4 s on 4 vCPUs (AMD EPYC)"}, {"method": "revPBE", "program": "our DFT code", "values": {"volume": 18.75, "a": 3.889, "c": 17.176}, "minus_measured": {"volume": 0.65, "a": 0.059, "c": 0.076}, "volume_above_measured_percent": 3.6, "vCPU_hours": 0.023, "longest_run": "Our DFT code, revPBE relaxation (4 atoms, 196 k-points, 5 steps): 5 s on 4 vCPUs (AMD EPYC)"}, {"method": "RPBE", "program": "our DFT code", "values": {"volume": 18.89, "a": 3.896, "c": 17.242}, "minus_measured": {"volume": 0.79, "a": 0.066, "c": 0.142}, "volume_above_measured_percent": 4.3, "vCPU_hours": 0.023, "longest_run": "Our DFT code, RPBE relaxation (4 atoms, 196 k-points, 6 steps): 5 s on 4 vCPUs (AMD EPYC)"}], "GGAs with dispersion forces": [{"method": "BEEF-vdW", "program": "VASP 6.6.1", "values": {"volume": 18.67, "a": 3.876, "c": 17.219}, "minus_measured": {"volume": 0.57, "a": 0.046, "c": 0.119}, "volume_above_measured_percent": 3.1}, {"method": "optB86b-vdW", "program": "VASP 6.6.1", "values": {"volume": 18.03, "a": 3.837, "c": 16.966}, "minus_measured": {"volume": -0.07, "a": 0.007, "c": -0.134}, "volume_above_measured_percent": -0.4}, {"method": "optB88-vdW", "program": "VASP 6.6.1", "values": {"volume": 18.23, "a": 3.849, "c": 17.048}, "minus_measured": {"volume": 0.13, "a": 0.019, "c": -0.052}, "volume_above_measured_percent": 0.7}, {"method": "PBE+D3", "program": "our DFT code", "values": {"volume": 17.99, "a": 3.834, "c": 16.959}, "minus_measured": {"volume": -0.11, "a": 0.004, "c": -0.141}, "volume_above_measured_percent": -0.6, "vCPU_hours": 0.022, "longest_run": "Our DFT code, PBE+D3 single point (4 atoms, 196 k-points, spin-polarised): 4 s on 4 vCPUs (AMD EPYC)"}, {"method": "rev-vdW-DF2", "program": "VASP 6.6.1", "values": {"volume": 18.09, "a": 3.841, "c": 16.984}, "minus_measured": {"volume": -0.01, "a": 0.011, "c": -0.116}, "volume_above_measured_percent": -0.1}, {"method": "revPBE+D3", "program": "our DFT code", "values": {"volume": 18.01, "a": 3.825, "c": 17.054}, "minus_measured": {"volume": -0.09, "a": -0.005, "c": -0.046}, "volume_above_measured_percent": -0.5, "vCPU_hours": 0.023, "longest_run": "Our DFT code, revPBE+D3 relaxation (4 atoms, 196 k-points, 5 steps): 5 s on 4 vCPUs (AMD EPYC)"}, {"method": "rVV10", "program": "VASP 6.6.1", "values": {"volume": 18.57, "a": 3.876, "c": 17.123}, "minus_measured": {"volume": 0.47, "a": 0.046, "c": 0.023}, "volume_above_measured_percent": 2.6}, {"method": "vdW-DF-cx", "program": "VASP 6.6.1", "values": {"volume": 17.84, "a": 3.826, "c": 16.891}, "minus_measured": {"volume": -0.26, "a": -0.004, "c": -0.209}, "volume_above_measured_percent": -1.4}, {"method": "vdW-DF2", "program": "VASP 6.6.1", "values": {"volume": 19.4, "a": 3.924, "c": 17.456}, "minus_measured": {"volume": 1.3, "a": 0.094, "c": 0.356}, "volume_above_measured_percent": 7.2}, {"method": "vdW-DF3-opt2", "program": "VASP 6.6.1", "values": {"volume": 18.01, "a": 3.837, "c": 16.952}, "minus_measured": {"volume": -0.09, "a": 0.007, "c": -0.148}, "volume_above_measured_percent": -0.5}], "meta-GGAs": [{"method": "LAK", "program": "VASP 6.6.1", "values": {"volume": 18.69, "a": 3.882, "c": 17.182}, "minus_measured": {"volume": 0.59, "a": 0.052, "c": 0.082}, "volume_above_measured_percent": 3.2}, {"method": "MS2", "program": "VASP 6.6.1", "values": {"volume": 17.86, "a": 3.842, "c": 16.767}, "minus_measured": {"volume": -0.24, "a": 0.012, "c": -0.333}, "volume_above_measured_percent": -1.3}, {"method": "revTPSS", "program": "VASP 6.6.1", "values": {"volume": 18.09, "a": 3.852, "c": 16.899}, "minus_measured": {"volume": -0.01, "a": 0.022, "c": -0.201}, "volume_above_measured_percent": -0.1}, {"method": "r²SCAN", "program": "our DFT code", "values": {"volume": 18.09, "a": 3.852, "c": 16.89}, "minus_measured": {"volume": -0.01, "a": 0.022, "c": -0.21}, "volume_above_measured_percent": -0.1, "vCPU_hours": 0.036, "longest_run": "Our DFT code, r²SCAN relaxation (4 atoms, 196 k-points, 6 steps): 16 s on 4 vCPUs (AMD EPYC)"}, {"method": "r²SCAN+D3", "program": "our DFT code", "values": {"volume": 17.92, "a": 3.839, "c": 16.853}, "minus_measured": {"volume": -0.18, "a": 0.009, "c": -0.247}, "volume_above_measured_percent": -1.0, "vCPU_hours": 0.023, "longest_run": "Our DFT code, r²SCAN+D3 single point (4 atoms, 196 k-points, spin-polarised): 5 s on 4 vCPUs (AMD EPYC)"}, {"method": "r²SCAN+D4", "program": "our DFT code", "values": {"volume": 17.96, "a": 3.841, "c": 16.867}, "minus_measured": {"volume": -0.14, "a": 0.011, "c": -0.233}, "volume_above_measured_percent": -0.8, "vCPU_hours": 0.023, "longest_run": "Our DFT code, r²SCAN+D4 relaxation (4 atoms, 196 k-points, 5 steps): 5 s on 4 vCPUs (AMD EPYC)"}, {"method": "r²SCAN+rVV10", "program": "our DFT code", "values": {"volume": 17.92, "a": 3.839, "c": 16.845}, "minus_measured": {"volume": -0.18, "a": 0.009, "c": -0.255}, "volume_above_measured_percent": -1.0, "vCPU_hours": 0.026, "longest_run": "Our DFT code, r²SCAN+rVV10 single point (4 atoms, 196 k-points, spin-polarised): 5 s on 4 vCPUs (AMD EPYC)"}, {"method": "SCAN", "program": "VASP 6.6.1", "values": {"volume": 17.94, "a": 3.843, "c": 16.832}, "minus_measured": {"volume": -0.16, "a": 0.013, "c": -0.268}, "volume_above_measured_percent": -0.9}], "hybrid functionals": [{"method": "B3LYP", "program": "our DFT code", "values": {"volume": 18.65, "a": 3.877, "c": 17.194}, "minus_measured": {"volume": 0.55, "a": 0.047, "c": 0.094}, "volume_above_measured_percent": 3.0, "vCPU_hours": 0.14, "longest_run": "Our DFT code, B3LYP single point with band energies (4 atoms, 196 k-points, bands at 1 k-point): 14 s on 16 vCPUs (AMD EPYC)"}, {"method": "HSE06", "program": "our DFT code", "values": {"volume": 18.07, "a": 3.834, "c": 17.034}, "minus_measured": {"volume": -0.03, "a": 0.004, "c": -0.066}, "volume_above_measured_percent": -0.2, "vCPU_hours": 0.15, "longest_run": "Our DFT code, HSE06 single point with band energies (4 atoms, 196 k-points, bands at 1 k-point): 17 s on 16 vCPUs (Intel Xeon)"}, {"method": "HSE06+D3", "program": "our DFT code", "values": {"volume": 17.59, "a": 3.795, "c": 16.931}, "minus_measured": {"volume": -0.51, "a": -0.035, "c": -0.169}, "volume_above_measured_percent": -2.8, "vCPU_hours": 0.13, "longest_run": "Our DFT code, HSE06+D3 relaxation (4 atoms, 108 k-points, 5 steps): 11 s on 16 vCPUs (AMD EPYC)"}, {"method": "HSEsol", "program": "our DFT code", "values": {"volume": 17.62, "a": 3.809, "c": 16.831}, "minus_measured": {"volume": -0.48, "a": -0.021, "c": -0.269}, "volume_above_measured_percent": -2.6, "vCPU_hours": 0.29, "longest_run": "Our DFT code, HSEsol relaxation (4 atoms, 108 k-points, 7 steps): 39 s on 16 vCPUs (AMD EPYC)"}, {"method": "PBE0", "program": "our DFT code", "values": {"volume": 18.08, "a": 3.835, "c": 17.029}, "minus_measured": {"volume": -0.02, "a": 0.005, "c": -0.071}, "volume_above_measured_percent": -0.1, "vCPU_hours": 0.14, "longest_run": "Our DFT code, PBE0 relaxation (4 atoms, 108 k-points, 5 steps): 13 s on 16 vCPUs (AMD EPYC)"}, {"method": "r²SCAN0", "program": "our DFT code", "values": {"volume": 17.97, "a": 3.832, "c": 16.955}, "minus_measured": {"volume": -0.13, "a": 0.002, "c": -0.145}, "volume_above_measured_percent": -0.8, "vCPU_hours": 0.2, "longest_run": "Our DFT code, r²SCAN0 single point with band energies (4 atoms, 196 k-points, bands at 1 k-point): 15 s on 16 vCPUs (AMD EPYC)"}, {"method": "r²SCANh", "program": "our DFT code", "values": {"volume": 18.04, "a": 3.844, "c": 16.918}, "minus_measured": {"volume": -0.06, "a": 0.014, "c": -0.182}, "volume_above_measured_percent": -0.3, "vCPU_hours": 0.16, "longest_run": "Our DFT code, r²SCANh single point with band energies (4 atoms, 196 k-points, bands at 1 k-point): 21 s on 16 vCPUs (Intel Xeon)"}]}, "without_a_value": [{"methods": ["r²SCAN-L in VASP"], "why": "Our set-up doesn't run it."}, {"methods": ["OFR2 in VASP"], "why": "Our set-up doesn't run it."}]}